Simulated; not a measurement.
{"formula": "Bi4Si3O12", "space_group": "I-43d", "property": "permittivity and refractive index", "units": {}, "notes": ["A static permittivity can change greatly with temperature where a phonon is soft.", "An index that is measured with visible or near-infrared light lies above its long-wavelength limit, and the more so the nearer the light is to the gap.", "The starting structure is a measured one from the Crystallography Open Database, with 38 atoms in the primitive cell.", "A method without structure_from relaxed the crystal itself. Its time sums all of its runs on this crystal, with any search of magnetic orders. A method with structure_from starts from that ground state, whose runs its time leaves out, and so does one with relaxed_again_from, which then relaxes the crystal by its own method. Runs on elements and free atoms, which many crystals share, are mostly left out too. Machines differ, so like runs' times can differ severalfold. K-points are counted before symmetry."], "notes_on_several_methods": [{"methods": ["B3LYP", "HSE06", "HSE06+D3", "HSEsol", "PBE0", "r²SCAN0", "r²SCANh"], "note": "The force constants come from a coarser k-mesh than usual, and are corrected by the change that r²SCAN shows between the two."}], "measured": [{"quantity": "static permittivity", "value": 13.7, "conditions": "at room temperature, by dielectric measurements at varied frequency, on a single crystal", "source": "Sirdeshmukh and Reddy, Bulletin of Materials Science, 1980"}, {"quantity": "refractive index", "value": 2.05, "conditions": "for visible light", "source": "assessed by Fleischer et al., U.S. Geological Survey Bulletin 1627, 1984"}], "calculated": {"the local density approximation": [{"method": "LDA", "program": "our DFT code", "structure_from": "LDA", "calculation": "the dielectric response", "qualified_as": {"refractive index": "of the electrons alone, at long wavelengths; not at the measured wavelength"}, "values": {"static permittivity": 16.1, "refractive index": 2.08}, "minus_measured": {"static permittivity": 2.4}, "vCPU_hours": 1.1, "longest_run": "Our DFT code, LDA DFPT Γ-point phonons, permittivity and Born charges with their ground state (38 atoms, 3×3×3 k-mesh): 4.1 min on 16 vCPUs (AMD EPYC)"}], "GGAs": [{"method": "BLYP", "program": "our DFT code", "structure_from": "BLYP", "calculation": "the dielectric response", "qualified_as": {"refractive index": "of the electrons alone, at long wavelengths; not at the measured wavelength"}, "values": {"static permittivity": 16.0, "refractive index": 2.01}, "minus_measured": {"static permittivity": 2.3}, "vCPU_hours": 1.9, "longest_run": "Our DFT code, BLYP DFPT Γ-point phonons, permittivity and Born charges with their ground state (38 atoms, 3×3×3 k-mesh): 7.0 min on 16 vCPUs (Intel Xeon)"}, {"method": "PBE", "program": "our DFT code", "structure_from": "PBE", "calculation": "the dielectric response", "qualified_as": {"refractive index": "of the electrons alone, at long wavelengths; not at the measured wavelength"}, "values": {"static permittivity": 16.5, "refractive index": 2.05}, "minus_measured": {"static permittivity": 2.8}, "vCPU_hours": 1.1, "longest_run": "Our DFT code, PBE DFPT Γ-point phonons, permittivity and Born charges with their ground state (38 atoms, 3×3×3 k-mesh): 4.2 min on 16 vCPUs (AMD EPYC)"}, {"method": "PBEsol", "program": "our DFT code", "structure_from": "PBEsol", "calculation": "the dielectric response", "qualified_as": {"refractive index": "of the electrons alone, at long wavelengths; not at the measured wavelength"}, "values": {"static permittivity": 16.5, "refractive index": 2.08}, "minus_measured": {"static permittivity": 2.8}, "vCPU_hours": 1.2, "longest_run": "Our DFT code, PBEsol DFPT Γ-point phonons, permittivity and Born charges with their ground state (38 atoms, 3×3×3 k-mesh): 4.5 min on 16 vCPUs (AMD EPYC)"}, {"method": "revPBE", "program": "our DFT code", "structure_from": "revPBE", "calculation": "the dielectric response", "qualified_as": {"refractive index": "of the electrons alone, at long wavelengths; not at the measured wavelength"}, "values": {"static permittivity": 16.1, "refractive index": 2.02}, "minus_measured": {"static permittivity": 2.4}, "vCPU_hours": 1.3, "longest_run": "Our DFT code, revPBE DFPT Γ-point phonons, permittivity and Born charges with their ground state (38 atoms, 3×3×3 k-mesh): 5.0 min on 16 vCPUs (AMD EPYC)"}, {"method": "RPBE", "program": "our DFT code", "structure_from": "RPBE", "calculation": "the dielectric response", "qualified_as": {"refractive index": "of the electrons alone, at long wavelengths; not at the measured wavelength"}, "values": {"static permittivity": 15.9, "refractive index": 2.01}, "minus_measured": {"static permittivity": 2.2}, "vCPU_hours": 2.2, "longest_run": "Our DFT code, RPBE DFPT Γ-point phonons, permittivity and Born charges with their ground state (38 atoms, 3×3×3 k-mesh): 8.3 min on 16 vCPUs (Intel Xeon)"}], "GGAs with dispersion forces": [{"method": "PBE+D3", "program": "our DFT code", "structure_from": "PBE+D3", "calculation": "the dielectric response", "qualified_as": {"refractive index": "of the electrons alone, at long wavelengths; not at the measured wavelength"}, "values": {"static permittivity": 16.8, "refractive index": 2.07}, "minus_measured": {"static permittivity": 3.1}, "vCPU_hours": 2.6, "longest_run": "Our DFT code, PBE+D3 DFPT Γ-point phonons, permittivity and Born charges with their ground state (38 atoms, 3×3×3 k-mesh): 9.9 min on 16 vCPUs (Intel Xeon)"}, {"method": "revPBE+D3", "program": "our DFT code", "structure_from": "revPBE+D3", "calculation": "the dielectric response", "qualified_as": {"refractive index": "of the electrons alone, at long wavelengths; not at the measured wavelength"}, "values": {"static permittivity": 17.0, "refractive index": 2.07}, "minus_measured": {"static permittivity": 3.3}, "vCPU_hours": 2.6, "longest_run": "Our DFT code, revPBE+D3 DFPT Γ-point phonons, permittivity and Born charges with their ground state (38 atoms, 3×3×3 k-mesh): 9.7 min on 16 vCPUs (Intel Xeon)"}], "meta-GGAs": [{"method": "r²SCAN", "program": "our DFT code", "structure_from": "r²SCAN", "calculation": "the dielectric response", "qualified_as": {"refractive index": "of the electrons alone, at long wavelengths; not at the measured wavelength"}, "values": {"static permittivity": 15.6, "refractive index": 1.98}, "minus_measured": {"static permittivity": 1.9}, "H100_GPU_hours": 0.025, "longest_run": "Our DFT code, r²SCAN DFPT Γ-point phonons, permittivity and Born charges with their ground state (38 atoms, 3×3×3 k-mesh): 90 s on one H100 GPU"}, {"method": "r²SCAN", "program": "VASP 6.6.1", "structure_from": "r²SCAN", "calculation": "the dielectric response", "qualified_as": {"refractive index": "of the electrons alone, at long wavelengths; not at the measured wavelength"}, "notes": ["VASP calculated the response to a field from finite fields, and the vibrations at Γ from displacements in r²SCAN, for the crystal as our DFT code relaxed it."], "values": {"static permittivity": 15.4, "refractive index": 1.98}, "minus_measured": {"static permittivity": 1.7}}, {"method": "r²SCAN+D3", "program": "our DFT code", "structure_from": "r²SCAN+D3", "calculation": "the dielectric response", "qualified_as": {"refractive index": "of the electrons alone, at long wavelengths; not at the measured wavelength"}, "values": {"static permittivity": 15.7, "refractive index": 1.99}, "minus_measured": {"static permittivity": 2.0}, "vCPU_hours": 2.7, "longest_run": "Our DFT code, r²SCAN+D3 DFPT Γ-point phonons, permittivity and Born charges with their ground state (38 atoms, 3×3×3 k-mesh): 10 min on 16 vCPUs (AMD EPYC)"}, {"method": "r²SCAN+D4", "program": "our DFT code", "structure_from": "r²SCAN+D4", "calculation": "the dielectric response", "values": {"static permittivity": 15.7}, "minus_measured": {"static permittivity": 2.0}, "vCPU_hours": 1.0, "longest_run": "Our DFT code, r²SCAN+D4 finite-difference Γ-point phonons with their ground state (38 atoms, 3×3×3 k-mesh): 3.0 min on 16 vCPUs (Intel Xeon)", "time_is_shared_with": ["r²SCAN, of the electrons alone, at long wavelengths"]}, {"method": "r²SCAN+rVV10", "program": "our DFT code", "structure_from": "r²SCAN+rVV10", "calculation": "the dielectric response", "values": {"static permittivity": 15.8}, "minus_measured": {"static permittivity": 2.1}, "vCPU_hours": 2.4, "longest_run": "Our DFT code, r²SCAN+rVV10 finite-difference Γ-point phonons with their ground state (38 atoms, 3×3×3 k-mesh): 6.9 min on 16 vCPUs (AMD EPYC)", "time_is_shared_with": ["r²SCAN, of the electrons alone, at long wavelengths"]}, {"method": "r²SCAN, of the electrons alone, at long wavelengths", "program": "our DFT code", "structure_from": "r²SCAN+rVV10", "calculation": "the dielectric response", "qualified_as": {"refractive index": "not at the measured wavelength"}, "values": {"refractive index": 2.0}, "vCPU_hours": 2.4, "longest_run": "Our DFT code, r²SCAN+rVV10 finite-difference Γ-point phonons with their ground state (38 atoms, 3×3×3 k-mesh): 6.9 min on 16 vCPUs (AMD EPYC)", "time_is_shared_with": ["r²SCAN+rVV10"]}, {"method": "r²SCAN, of the electrons alone, at long wavelengths", "program": "our DFT code", "structure_from": "r²SCAN+D4", "calculation": "the dielectric response", "qualified_as": {"refractive index": "not at the measured wavelength"}, "values": {"refractive index": 1.99}, "vCPU_hours": 1.0, "longest_run": "Our DFT code, r²SCAN+D4 finite-difference Γ-point phonons with their ground state (38 atoms, 3×3×3 k-mesh): 3.0 min on 16 vCPUs (Intel Xeon)", "time_is_shared_with": ["r²SCAN+D4"]}], "hybrid functionals": [{"method": "B3LYP", "program": "our DFT code", "structure_from": "B3LYP", "calculation": "the dielectric response", "qualified_as": {"refractive index": "of the electrons alone, at long wavelengths; not at the measured wavelength"}, "values": {"static permittivity": 14.4, "refractive index": 1.91}, "minus_measured": {"static permittivity": 0.7}, "vCPU_hours": 14, "longest_run": "Our DFT code, B3LYP DFPT Γ-point phonons with their ground state (38 atoms, 2×2×2 k-mesh): 20 min on 32 vCPUs (Intel Xeon)"}, {"method": "HSE06", "program": "our DFT code", "structure_from": "HSE06", "calculation": "the dielectric response", "qualified_as": {"refractive index": "of the electrons alone, at long wavelengths; not at the measured wavelength"}, "values": {"static permittivity": 14.5, "refractive index": 1.92}, "minus_measured": {"static permittivity": 0.8}, "vCPU_hours": 13, "longest_run": "Our DFT code, HSE06 DFPT Γ-point phonons with their ground state (38 atoms, 2×2×2 k-mesh): 13 min on 32 vCPUs (AMD EPYC)"}, {"method": "HSE06+D3", "program": "our DFT code", "structure_from": "HSE06+D3", "calculation": "the dielectric response", "qualified_as": {"refractive index": "of the electrons alone, at long wavelengths; not at the measured wavelength"}, "values": {"static permittivity": 15.2, "refractive index": 1.95}, "minus_measured": {"static permittivity": 1.5}, "vCPU_hours": 11, "longest_run": "Our DFT code, HSE06+D3 DFPT Γ-point phonons with their ground state (38 atoms, 2×2×2 k-mesh): 13 min on 32 vCPUs (Intel Xeon)"}, {"method": "HSEsol", "program": "our DFT code", "structure_from": "HSEsol", "calculation": "the dielectric response", "qualified_as": {"refractive index": "of the electrons alone, at long wavelengths; not at the measured wavelength"}, "values": {"static permittivity": 14.7, "refractive index": 1.94}, "minus_measured": {"static permittivity": 1.0}, "vCPU_hours": 12, "longest_run": "Our DFT code, HSEsol DFPT Γ-point phonons with their ground state (38 atoms, 2×2×2 k-mesh): 15 min on 32 vCPUs (Intel Xeon)"}, {"method": "PBE0", "program": "our DFT code", "structure_from": "PBE0", "calculation": "the dielectric response", "qualified_as": {"refractive index": "of the electrons alone, at long wavelengths; not at the measured wavelength"}, "values": {"static permittivity": 14.5, "refractive index": 1.92}, "minus_measured": {"static permittivity": 0.8}, "vCPU_hours": 12, "longest_run": "Our DFT code, PBE0 DFPT Γ-point phonons with their ground state (38 atoms, 2×2×2 k-mesh): 14 min on 32 vCPUs (Intel Xeon)"}, {"method": "r²SCAN0", "program": "our DFT code", "structure_from": "r²SCAN0", "calculation": "the dielectric response", "qualified_as": {"refractive index": "of the electrons alone, at long wavelengths; not at the measured wavelength"}, "values": {"static permittivity": 14.1, "refractive index": 1.89}, "minus_measured": {"static permittivity": 0.4}, "vCPU_hours": 13, "longest_run": "Our DFT code, r²SCAN0 DFPT Γ-point phonons with their ground state (38 atoms, 2×2×2 k-mesh): 17 min on 32 vCPUs (Intel Xeon)"}, {"method": "r²SCANh", "program": "our DFT code", "structure_from": "r²SCANh", "calculation": "the dielectric response", "qualified_as": {"refractive index": "of the electrons alone, at long wavelengths; not at the measured wavelength"}, "values": {"static permittivity": 15.0, "refractive index": 1.94}, "minus_measured": {"static permittivity": 1.3}, "vCPU_hours": 14, "longest_run": "Our DFT code, r²SCANh DFPT Γ-point phonons with their ground state (38 atoms, 2×2×2 k-mesh): 20 min on 32 vCPUs (Intel Xeon)"}]}}